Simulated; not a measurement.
{"formula": "CdS", "space_group": "F-43m", "property": "formation and cohesive energy", "units": {"formation energy": "eV per atom", "cohesive energy": "eV per atom"}, "notes": ["A measured enthalpy of formation is usually for about 298 K, and from the elements in their standard states. It includes zero-point motion and the heat that the compound and its elements take up from 0 K, which a calculated formation energy leaves out.", "The measured volume is a single paper's, mostly at room temperature, and other papers' can differ from it by 1 or 2%.", "The starting structure is a measured one from the Crystallography Open Database, with 2 atoms in the primitive cell.", "A method without structure_from relaxed the crystal itself. Its time sums all of its runs on this crystal, with any search of magnetic orders. A method with structure_from starts from that ground state, whose runs its time leaves out, and so does one with relaxed_again_from, which then relaxes the crystal by its own method. Runs on elements and free atoms, which many crystals share, are mostly left out too. Machines differ, so like runs' times can differ severalfold. K-points are counted before symmetry."], "measured": [{"quantity": "enthalpy of formation", "value": -0.765, "conditions": "give or take 0.022, at 298 K, by oxide melt solution calorimetry, taken here to be of the form with space group F-43m", "source": "Deore and Navrotsky, American Mineralogist, 2006"}, {"quantity": "cohesive energy", "value": 2.78, "conditions": "as an enthalpy, which we made from the first enthalpy of formation above and the elements' measured enthalpies of atomisation at 298 K", "source": "for the elements, Cox et al., CODATA Key Values for Thermodynamics, 1989", "remark": "Vibrations, and the free atoms' spin–orbit coupling, usually put such a value below the cohesive energy that is calculated without them, most of all with light or with heavy elements."}], "calculated": {"the local density approximation": [{"method": "LDA", "program": "our DFT code", "notes": ["Its PAW files were made for PBE, and in tests two programs' LDA formation energies typically differed by 0.01 eV per atom, and by 0.02 in oxides."], "values": {"formation energy": -0.633}, "minus_measured": {"formation energy": 0.132}, "volume_above_measured_percent": -2.7, "vCPU_hours": 0.02, "longest_run": "Our DFT code, LDA relaxation (2 atoms, 7×7×7 k-mesh, 3 steps): 4 s on 4 vCPUs (Intel Xeon)"}], "GGAs": [{"method": "BLYP", "program": "our DFT code", "values": {"formation energy": -0.71}, "minus_measured": {"formation energy": 0.055}, "volume_above_measured_percent": 12.2, "vCPU_hours": 0.031, "longest_run": "Our DFT code, BLYP relaxation (2 atoms, 6×6×6 k-mesh, 6 steps): 8 s on 4 vCPUs (Intel Xeon)"}, {"method": "PBE", "program": "our DFT code", "values": {"formation energy": -0.658}, "minus_measured": {"formation energy": 0.107}, "volume_above_measured_percent": 6.1, "vCPU_hours": 0.016, "longest_run": "Our DFT code, PBE single point (2 atoms, 6×6×6 k-mesh, spin-polarised): 4 s on 4 vCPUs (Intel Xeon)"}, {"method": "PBEsol", "program": "our DFT code", "values": {"formation energy": -0.636}, "minus_measured": {"formation energy": 0.129}, "volume_above_measured_percent": 0.7, "vCPU_hours": 0.016, "longest_run": "Our DFT code, PBEsol relaxation (2 atoms, 7×7×7 k-mesh, 3 steps): 4 s on 4 vCPUs (Intel Xeon)"}, {"method": "revPBE", "program": "our DFT code", "values": {"formation energy": -0.638}, "minus_measured": {"formation energy": 0.127}, "volume_above_measured_percent": 9.3, "vCPU_hours": 0.018, "longest_run": "Our DFT code, revPBE relaxation (2 atoms, 6×6×6 k-mesh, 4 steps): 5 s on 4 vCPUs (Intel Xeon)"}, {"method": "RPBE", "program": "our DFT code", "values": {"formation energy": -0.643}, "minus_measured": {"formation energy": 0.122}, "volume_above_measured_percent": 10.6, "vCPU_hours": 0.019, "longest_run": "Our DFT code, RPBE relaxation (2 atoms, 6×6×6 k-mesh, 6 steps): 7 s on 4 vCPUs (Intel Xeon)"}], "GGAs with dispersion forces": [{"method": "BEEF-vdW", "program": "VASP 6.6.1", "values": {"formation energy": -0.667}, "minus_measured": {"formation energy": 0.098}, "volume_above_measured_percent": 8.3}, {"method": "optB86b-vdW", "program": "VASP 6.6.1", "values": {"formation energy": -0.647}, "minus_measured": {"formation energy": 0.118}, "volume_above_measured_percent": 2.9}, {"method": "optB88-vdW", "program": "VASP 6.6.1", "values": {"formation energy": -0.684}, "minus_measured": {"formation energy": 0.081}, "volume_above_measured_percent": 4.9}, {"method": "PBE+D3", "program": "our DFT code", "values": {"formation energy": -0.639}, "minus_measured": {"formation energy": 0.126}, "volume_above_measured_percent": 2.3, "vCPU_hours": 0.013, "longest_run": "Our DFT code, PBE+D3 single point (2 atoms, 6×6×6 k-mesh, spin-polarised): 3 s on 4 vCPUs (Intel Xeon)"}, {"method": "rev-vdW-DF2", "program": "VASP 6.6.1", "values": {"formation energy": -0.654}, "minus_measured": {"formation energy": 0.111}, "volume_above_measured_percent": 3.6}, {"method": "revPBE+D3", "program": "our DFT code", "values": {"formation energy": -0.619}, "minus_measured": {"formation energy": 0.146}, "volume_above_measured_percent": 1.3, "vCPU_hours": 0.017, "longest_run": "Our DFT code, revPBE+D3 relaxation (2 atoms, 6×6×6 k-mesh, 4 steps): 5 s on 4 vCPUs (Intel Xeon)"}, {"method": "rVV10", "program": "VASP 6.6.1", "values": {"formation energy": -0.663}, "minus_measured": {"formation energy": 0.102}, "volume_above_measured_percent": 6.6}, {"method": "vdW-DF-cx", "program": "VASP 6.6.1", "values": {"formation energy": -0.623}, "minus_measured": {"formation energy": 0.142}, "volume_above_measured_percent": 1.7}, {"method": "vdW-DF2", "program": "VASP 6.6.1", "values": {"formation energy": -0.708}, "minus_measured": {"formation energy": 0.057}, "volume_above_measured_percent": 13.9}, {"method": "vdW-DF3-opt2", "program": "VASP 6.6.1", "values": {"formation energy": -0.65}, "minus_measured": {"formation energy": 0.115}, "volume_above_measured_percent": 2.9}], "meta-GGAs": [{"method": "LAK", "program": "VASP 6.6.1", "values": {"formation energy": -0.93}, "minus_measured": {"formation energy": -0.165}, "volume_above_measured_percent": 8.0}, {"method": "MS2", "program": "VASP 6.6.1", "values": {"formation energy": -0.64}, "minus_measured": {"formation energy": 0.125}, "volume_above_measured_percent": 3.0}, {"method": "OFR2", "program": "VASP 6.6.1", "notes": ["In our tests this functional took one or more elements, which it isn't run on, to energies that seem too low by over 0.1 eV per atom. A compound could do the same."], "values": {"formation energy": -0.711}, "minus_measured": {"formation energy": 0.054}, "volume_above_measured_percent": 1.4}, {"method": "revTPSS", "program": "VASP 6.6.1", "notes": ["In our tests this functional took one or more elements, which it isn't run on, to energies that seem too low by over 0.1 eV per atom. A compound could do the same."], "values": {"formation energy": -0.58}, "minus_measured": {"formation energy": 0.185}, "volume_above_measured_percent": 4.6}, {"method": "r²SCAN", "program": "our DFT code", "values": {"formation energy": -0.807, "cohesive energy": 2.82}, "minus_measured": {"formation energy": -0.042, "cohesive energy": 0.04}, "volume_above_measured_percent": 3.6, "vCPU_hours": 0.014, "longest_run": "Our DFT code, r²SCAN single point (2 atoms, 9×9×9 k-mesh): 4 s on 4 vCPUs (Intel Xeon)"}, {"method": "r²SCAN", "program": "VASP 6.6.1", "values": {"formation energy": -0.81, "cohesive energy": 2.81}, "minus_measured": {"formation energy": -0.045, "cohesive energy": 0.03}, "volume_above_measured_percent": 3.4}, {"method": "r²SCAN+D3", "program": "our DFT code", "values": {"formation energy": -0.795}, "minus_measured": {"formation energy": -0.03}, "volume_above_measured_percent": 2.0, "vCPU_hours": 0.027, "longest_run": "Our DFT code, r²SCAN+D3 relaxation (2 atoms, 6×6×6 k-mesh, 4 steps): 8 s on 4 vCPUs (Intel Xeon)"}, {"method": "r²SCAN+D4", "program": "our DFT code", "values": {"formation energy": -0.805}, "minus_measured": {"formation energy": -0.04}, "volume_above_measured_percent": 2.4, "vCPU_hours": 0.023, "longest_run": "Our DFT code, r²SCAN+D4 relaxation (2 atoms, 6×6×6 k-mesh, 4 steps): 7 s on 4 vCPUs (Intel Xeon)"}, {"method": "r²SCAN+rVV10", "program": "our DFT code", "values": {"formation energy": -0.783, "cohesive energy": 2.99}, "minus_measured": {"formation energy": -0.018, "cohesive energy": 0.21}, "volume_above_measured_percent": 2.1, "vCPU_hours": 0.04, "longest_run": "Our DFT code, r²SCAN+rVV10 relaxation (2 atoms, 6×6×6 k-mesh, 4 steps): 12 s on 4 vCPUs (Intel Xeon)"}, {"method": "SCAN", "program": "VASP 6.6.1", "values": {"formation energy": -0.782}, "minus_measured": {"formation energy": -0.017}, "volume_above_measured_percent": 2.6}], "hybrid functionals": [{"method": "B3LYP", "program": "our DFT code", "values": {"formation energy": -0.829}, "minus_measured": {"formation energy": -0.064}, "volume_above_measured_percent": 8.7, "vCPU_hours": 0.078, "longest_run": "Our DFT code, B3LYP relaxation (2 atoms, 5×5×5 k-mesh, 3 steps): 7 s on 16 vCPUs (AMD EPYC)"}, {"method": "HSE06", "program": "our DFT code", "values": {"formation energy": -0.773}, "minus_measured": {"formation energy": -0.008}, "volume_above_measured_percent": 4.0, "vCPU_hours": 0.2, "longest_run": "Our DFT code, HSE06 relaxation (2 atoms, 5×5×5 k-mesh, 3 steps): 37 s on 16 vCPUs (AMD EPYC)"}, {"method": "HSE06+D3", "program": "our DFT code", "values": {"formation energy": -0.742}, "minus_measured": {"formation energy": 0.023}, "volume_above_measured_percent": -0.1, "vCPU_hours": 0.099, "longest_run": "Our DFT code, r²SCAN+rVV10 relaxation (2 atoms, 6×6×6 k-mesh, 4 steps): 12 s on 4 vCPUs (Intel Xeon)"}, {"method": "HSEsol", "program": "our DFT code", "values": {"formation energy": -0.757}, "minus_measured": {"formation energy": 0.008}, "volume_above_measured_percent": 0.4, "vCPU_hours": 0.11, "longest_run": "Our DFT code, HSEsol relaxation (2 atoms, 5×5×5 k-mesh, 4 steps): 16 s on 16 vCPUs (AMD EPYC)"}, {"method": "PBE0", "program": "our DFT code", "values": {"formation energy": -0.784}, "minus_measured": {"formation energy": -0.019}, "volume_above_measured_percent": 3.8, "vCPU_hours": 0.073, "longest_run": "Our DFT code, PBE0 relaxation (2 atoms, 5×5×5 k-mesh, 3 steps): 8 s on 16 vCPUs (AMD EPYC)"}, {"method": "r²SCAN0", "program": "our DFT code", "values": {"formation energy": -0.887}, "minus_measured": {"formation energy": -0.122}, "volume_above_measured_percent": 2.5, "vCPU_hours": 0.062, "longest_run": "Our DFT code, r²SCAN0 relaxation (2 atoms, 5×5×5 k-mesh, 3 steps): 7 s on 16 vCPUs (AMD EPYC)"}, {"method": "r²SCANh", "program": "our DFT code", "values": {"formation energy": -0.841}, "minus_measured": {"formation energy": -0.076}, "volume_above_measured_percent": 3.2, "vCPU_hours": 0.071, "longest_run": "Our DFT code, r²SCANh relaxation (2 atoms, 5×5×5 k-mesh, 3 steps): 8 s on 16 vCPUs (AMD EPYC)"}]}, "without_a_value": [{"methods": ["AM05 in VASP"], "why": "It ran, and gave no value of this that we count. Its report says: Elemental S couldn't be calculated in AM05, so there is no formation energy."}]}